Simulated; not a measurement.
{"formula": "K2O2", "space_group": "Cmce", "property": "cell", "units": {"volume": "Å³ per atom", "a": "Å", "b": "Å", "c": "Å"}, "notes": ["The measured volume is a single paper's, mostly at room temperature, and other papers' can differ from it by 1 or 2%.", "A calculated cell leaves out zero-point and thermal expansion, unless its method names them.", "The starting structure is a measured one from the Crystallography Open Database, with 8 atoms in the primitive cell.", "A method without structure_from relaxed the crystal itself. Its time sums all of its runs on this crystal, with any search of magnetic orders. A method with structure_from starts from that ground state, whose runs its time leaves out, and so does one with relaxed_again_from, which then relaxes the crystal by its own method. Runs on elements and free atoms, which many crystals share, are mostly left out too. Machines differ, so like runs' times can differ severalfold. K-points are counted before symmetry."], "measured": [{"quantity": "volume", "value": 19.1, "conditions": "at an unlisted temperature", "source": "Wyckoff, Crystal Structures, volume 1, 1963; COD 9008989"}, {"quantity": "a", "value": 6.736, "conditions": "at an unlisted temperature", "source": "Wyckoff, Crystal Structures, volume 1, 1963; COD 9008989"}, {"quantity": "b", "value": 7.001, "conditions": "at an unlisted temperature", "source": "Wyckoff, Crystal Structures, volume 1, 1963; COD 9008989"}, {"quantity": "c", "value": 6.479, "conditions": "at an unlisted temperature", "source": "Wyckoff, Crystal Structures, volume 1, 1963; COD 9008989"}], "calculated": {"learned potentials": [{"method": "MACE-MPA-0 (a learned potential that was trained on PBE), at its own relaxed structure and not DFT's", "program": "UPET 0.3.1; MACE 0.3.16; ASE 3.30", "calculation": "a look by learned potentials", "values": {"volume": 19.94}, "minus_measured": {"volume": 0.84}, "vCPU_hours": 0.44, "longest_run": "The learned potentials MACE-MPA-0, PET-MAD, PET-OMat and PET-OMATPES, relaxation in each (20 atoms): 57 s on 4 vCPUs (AMD EPYC)", "time_is_shared_with": ["PET-MAD", "PET-OMATPES", "PET-OMat"]}, {"method": "PET-MAD (a learned potential that was trained on r²SCAN), at its own relaxed structure and not DFT's", "program": "UPET 0.3.1; MACE 0.3.16; ASE 3.30", "calculation": "a look by learned potentials", "values": {"volume": 18.68}, "minus_measured": {"volume": -0.42}, "vCPU_hours": 0.44, "longest_run": "The learned potentials MACE-MPA-0, PET-MAD, PET-OMat and PET-OMATPES, relaxation in each (20 atoms): 57 s on 4 vCPUs (AMD EPYC)", "time_is_shared_with": ["PET-OMATPES", "PET-OMat", "MACE-MPA-0"]}, {"method": "PET-OMat (a learned potential that was trained on PBE), at its own relaxed structure and not DFT's", "program": "UPET 0.3.1; MACE 0.3.16; ASE 3.30", "calculation": "a look by learned potentials", "values": {"volume": 19.75}, "minus_measured": {"volume": 0.65}, "vCPU_hours": 0.44, "longest_run": "The learned potentials MACE-MPA-0, PET-MAD, PET-OMat and PET-OMATPES, relaxation in each (20 atoms): 57 s on 4 vCPUs (AMD EPYC)", "time_is_shared_with": ["PET-MAD", "PET-OMATPES", "MACE-MPA-0"]}, {"method": "PET-OMATPES (a learned potential that was trained on r²SCAN), at its own relaxed structure and not DFT's", "program": "UPET 0.3.1; MACE 0.3.16; ASE 3.30", "calculation": "a look by learned potentials", "values": {"volume": 18.94}, "minus_measured": {"volume": -0.16}, "vCPU_hours": 0.44, "longest_run": "The learned potentials MACE-MPA-0, PET-MAD, PET-OMat and PET-OMATPES, relaxation in each (20 atoms): 57 s on 4 vCPUs (AMD EPYC)", "time_is_shared_with": ["PET-MAD", "PET-OMat", "MACE-MPA-0"]}], "the local density approximation": [{"method": "LDA", "program": "our DFT code", "values": {"volume": 17.26, "a": 6.501, "b": 6.747, "c": 6.295}, "minus_measured": {"volume": -1.84, "a": -0.235, "b": -0.254, "c": -0.184}, "volume_above_measured_percent": -9.6, "vCPU_hours": 0.031, "longest_run": "Our DFT code, LDA single point with band energies (8 atoms, 72 k-points, bands at 101 k-points): 9 s on 4 vCPUs (AMD EPYC)"}], "GGAs": [{"method": "AM05", "program": "VASP 6.6.1", "values": {"volume": 19.02, "a": 6.719, "b": 6.983, "c": 6.488}, "minus_measured": {"volume": -0.08, "a": -0.017, "b": -0.018, "c": 0.009}, "volume_above_measured_percent": -0.4}, {"method": "BLYP", "program": "our DFT code", "values": {"volume": 20.39, "a": 6.882, "b": 7.145, "c": 6.636}, "minus_measured": {"volume": 1.29, "a": 0.146, "b": 0.144, "c": 0.157}, "volume_above_measured_percent": 6.8, "vCPU_hours": 0.033, "longest_run": "Our DFT code, BLYP single point with band energies (8 atoms, 72 k-points, bands at 92 k-points): 9 s on 4 vCPUs (AMD EPYC)"}, {"method": "PBE", "program": "VASP 6.6.1", "values": {"volume": 19.69, "a": 6.809, "b": 7.055, "c": 6.557}, "minus_measured": {"volume": 0.59, "a": 0.073, "b": 0.054, "c": 0.078}, "volume_above_measured_percent": 3.1}, {"method": "PBE", "program": "our DFT code", "values": {"volume": 19.71, "a": 6.81, "b": 7.064, "c": 6.554}, "minus_measured": {"volume": 0.61, "a": 0.074, "b": 0.063, "c": 0.075}, "volume_above_measured_percent": 3.2, "vCPU_hours": 0.032, "longest_run": "Our DFT code, PBE single point with band energies (8 atoms, 72 k-points, bands at 92 k-points): 9 s on 4 vCPUs (AMD EPYC)"}, {"method": "PBEsol", "program": "our DFT code", "values": {"volume": 18.49, "a": 6.665, "b": 6.915, "c": 6.42}, "minus_measured": {"volume": -0.61, "a": -0.071, "b": -0.086, "c": -0.059}, "volume_above_measured_percent": -3.2, "vCPU_hours": 0.036, "longest_run": "Our DFT code, PBEsol single point with band energies (8 atoms, 72 k-points, bands at 101 k-points): 9 s on 4 vCPUs (AMD EPYC)"}, {"method": "PBEsol", "program": "VASP 6.6.1", "values": {"volume": 18.47, "a": 6.657, "b": 6.909, "c": 6.427}, "minus_measured": {"volume": -0.63, "a": -0.079, "b": -0.092, "c": -0.052}, "volume_above_measured_percent": -3.3}, {"method": "revPBE", "program": "our DFT code", "values": {"volume": 20.93, "a": 6.952, "b": 7.219, "c": 6.672}, "minus_measured": {"volume": 1.83, "a": 0.216, "b": 0.218, "c": 0.193}, "volume_above_measured_percent": 9.6, "vCPU_hours": 0.032, "longest_run": "Our DFT code, revPBE single point (8 atoms, 216 k-points): 7 s on 4 vCPUs (AMD EPYC)"}, {"method": "RPBE", "program": "our DFT code", "values": {"volume": 21.26, "a": 6.988, "b": 7.258, "c": 6.706}, "minus_measured": {"volume": 2.16, "a": 0.252, "b": 0.257, "c": 0.227}, "volume_above_measured_percent": 11.3, "vCPU_hours": 0.039, "longest_run": "Our DFT code, RPBE single point with band energies (8 atoms, 72 k-points, bands at 80 k-points): 10 s on 4 vCPUs (AMD EPYC)"}], "GGAs with dispersion forces": [{"method": "BEEF-vdW", "program": "VASP 6.6.1", "values": {"volume": 20.28, "a": 6.9, "b": 7.144, "c": 6.583}, "minus_measured": {"volume": 1.18, "a": 0.164, "b": 0.143, "c": 0.104}, "volume_above_measured_percent": 6.2}, {"method": "optB86b-vdW", "program": "VASP 6.6.1", "values": {"volume": 18.73, "a": 6.733, "b": 6.948, "c": 6.406}, "minus_measured": {"volume": -0.37, "a": -0.003, "b": -0.053, "c": -0.073}, "volume_above_measured_percent": -1.9}, {"method": "optB88-vdW", "program": "VASP 6.6.1", "values": {"volume": 18.8, "a": 6.741, "b": 6.96, "c": 6.413}, "minus_measured": {"volume": -0.3, "a": 0.005, "b": -0.041, "c": -0.066}, "volume_above_measured_percent": -1.5}, {"method": "PBE+D3", "program": "our DFT code", "values": {"volume": 18.89, "a": 6.739, "b": 6.958, "c": 6.445}, "minus_measured": {"volume": -0.21, "a": 0.003, "b": -0.043, "c": -0.034}, "volume_above_measured_percent": -1.1, "vCPU_hours": 0.036, "longest_run": "Our DFT code, PBE+D3 single point with band energies (8 atoms, 72 k-points, bands at 92 k-points): 10 s on 4 vCPUs (AMD EPYC)"}, {"method": "rev-vdW-DF2", "program": "VASP 6.6.1", "values": {"volume": 18.85, "a": 6.732, "b": 6.963, "c": 6.436}, "minus_measured": {"volume": -0.25, "a": -0.004, "b": -0.038, "c": -0.043}, "volume_above_measured_percent": -1.3}, {"method": "revPBE+D3", "program": "our DFT code", "values": {"volume": 19.32, "a": 6.814, "b": 7.006, "c": 6.475}, "minus_measured": {"volume": 0.22, "a": 0.078, "b": 0.005, "c": -0.004}, "volume_above_measured_percent": 1.2, "vCPU_hours": 0.033, "longest_run": "Our DFT code, revPBE+D3 single point with band energies (8 atoms, 72 k-points, bands at 92 k-points): 9 s on 4 vCPUs (AMD EPYC)"}, {"method": "rVV10", "program": "VASP 6.6.1", "values": {"volume": 18.96, "a": 6.744, "b": 6.97, "c": 6.452}, "minus_measured": {"volume": -0.14, "a": 0.008, "b": -0.031, "c": -0.027}, "volume_above_measured_percent": -0.7}, {"method": "vdW-DF-cx", "program": "VASP 6.6.1", "values": {"volume": 18.78, "a": 6.742, "b": 6.956, "c": 6.406}, "minus_measured": {"volume": -0.32, "a": 0.006, "b": -0.045, "c": -0.073}, "volume_above_measured_percent": -1.7}, {"method": "vdW-DF2", "program": "VASP 6.6.1", "values": {"volume": 19.97, "a": 6.864, "b": 7.103, "c": 6.556}, "minus_measured": {"volume": 0.87, "a": 0.128, "b": 0.102, "c": 0.077}, "volume_above_measured_percent": 4.6}, {"method": "vdW-DF3-opt2", "program": "VASP 6.6.1", "values": {"volume": 18.61, "a": 6.701, "b": 6.932, "c": 6.411}, "minus_measured": {"volume": -0.49, "a": -0.035, "b": -0.069, "c": -0.068}, "volume_above_measured_percent": -2.5}], "meta-GGAs": [{"method": "LAK", "program": "VASP 6.6.1", "values": {"volume": 18.76, "a": 6.681, "b": 6.948, "c": 6.464}, "minus_measured": {"volume": -0.34, "a": -0.055, "b": -0.053, "c": -0.015}, "volume_above_measured_percent": -1.8}, {"method": "MS2", "program": "VASP 6.6.1", "values": {"volume": 18.92, "a": 6.716, "b": 6.987, "c": 6.453}, "minus_measured": {"volume": -0.18, "a": -0.02, "b": -0.014, "c": -0.026}, "volume_above_measured_percent": -0.9}, {"method": "revTPSS", "program": "VASP 6.6.1", "values": {"volume": 19.22, "a": 6.756, "b": 7.03, "c": 6.476}, "minus_measured": {"volume": 0.12, "a": 0.02, "b": 0.029, "c": -0.003}, "volume_above_measured_percent": 0.7}, {"method": "r²SCAN", "program": "our DFT code", "values": {"volume": 18.78, "a": 6.694, "b": 6.961, "c": 6.45}, "minus_measured": {"volume": -0.32, "a": -0.042, "b": -0.04, "c": -0.029}, "volume_above_measured_percent": -1.6, "vCPU_hours": 0.038, "longest_run": "Our DFT code, r²SCAN single point (8 atoms, 72 k-points, spin-polarised): 8 s on 4 vCPUs (AMD EPYC)"}, {"method": "r²SCAN", "program": "VASP 6.6.1", "values": {"volume": 18.77, "a": 6.692, "b": 6.956, "c": 6.451}, "minus_measured": {"volume": -0.33, "a": -0.044, "b": -0.045, "c": -0.028}, "volume_above_measured_percent": -1.7}, {"method": "r²SCAN", "program": "ABINIT 10.8.3", "values": {"volume": 18.91, "a": 6.706, "b": 6.966, "c": 6.476}, "minus_measured": {"volume": -0.19, "a": -0.03, "b": -0.035, "c": -0.003}, "volume_above_measured_percent": -1.0}, {"method": "r²SCAN+D3", "program": "our DFT code", "values": {"volume": 18.42, "a": 6.663, "b": 6.912, "c": 6.399}, "minus_measured": {"volume": -0.68, "a": -0.073, "b": -0.089, "c": -0.08}, "volume_above_measured_percent": -3.5, "vCPU_hours": 0.043, "longest_run": "Our DFT code, r²SCAN+D3 single point with band energies (8 atoms, 72 k-points, bands at 101 k-points): 10 s on 4 vCPUs (AMD EPYC)"}, {"method": "r²SCAN+D4", "program": "our DFT code", "values": {"volume": 18.63, "a": 6.68, "b": 6.941, "c": 6.428}, "minus_measured": {"volume": -0.47, "a": -0.056, "b": -0.06, "c": -0.051}, "volume_above_measured_percent": -2.5, "vCPU_hours": 0.039, "longest_run": "Our DFT code, r²SCAN+D4 single point with band energies (8 atoms, 72 k-points, bands at 92 k-points): 10 s on 4 vCPUs (AMD EPYC)"}, {"method": "r²SCAN+rVV10", "program": "our DFT code", "values": {"volume": 18.42, "a": 6.662, "b": 6.911, "c": 6.399}, "minus_measured": {"volume": -0.68, "a": -0.074, "b": -0.09, "c": -0.08}, "volume_above_measured_percent": -3.6, "vCPU_hours": 0.047, "longest_run": "Our DFT code, r²SCAN+rVV10 single point with band energies (8 atoms, 72 k-points, bands at 101 k-points): 11 s on 4 vCPUs (AMD EPYC)"}, {"method": "SCAN", "program": "VASP 6.6.1", "values": {"volume": 18.55, "a": 6.664, "b": 6.923, "c": 6.435}, "minus_measured": {"volume": -0.55, "a": -0.072, "b": -0.078, "c": -0.044}, "volume_above_measured_percent": -2.8}], "hybrid functionals": [{"method": "B3LYP", "program": "our DFT code", "values": {"volume": 19.62, "a": 6.788, "b": 7.06, "c": 6.55}, "minus_measured": {"volume": 0.52, "a": 0.052, "b": 0.059, "c": 0.071}, "volume_above_measured_percent": 2.7, "vCPU_hours": 0.15, "longest_run": "Our DFT code, B3LYP relaxation (8 atoms, 32 k-points, 5 steps): 15 s on 16 vCPUs (AMD EPYC)"}, {"method": "HSE06", "program": "our DFT code", "values": {"volume": 19.1, "a": 6.729, "b": 6.993, "c": 6.495}, "minus_measured": {"volume": 0.0, "a": -0.007, "b": -0.008, "c": 0.016}, "volume_above_measured_percent": 0.0, "vCPU_hours": 0.13, "longest_run": "Our DFT code, HSE06 relaxation (8 atoms, 32 k-points, 5 steps): 11 s on 16 vCPUs (AMD EPYC)"}, {"method": "HSE06", "program": "VASP 6.6.1", "values": {"volume": 18.94, "a": 6.718, "b": 6.969, "c": 6.473}, "minus_measured": {"volume": -0.16, "a": -0.018, "b": -0.032, "c": -0.006}, "volume_above_measured_percent": -0.8}, {"method": "HSE06+D3", "program": "our DFT code", "values": {"volume": 18.03, "a": 6.63, "b": 6.858, "c": 6.344}, "minus_measured": {"volume": -1.07, "a": -0.106, "b": -0.143, "c": -0.135}, "volume_above_measured_percent": -5.6, "vCPU_hours": 0.14, "longest_run": "Our DFT code, HSE06+D3 relaxation (8 atoms, 32 k-points, 4 steps): 10 s on 16 vCPUs (AMD EPYC)"}, {"method": "HSEsol", "program": "our DFT code", "values": {"volume": 18.22, "a": 6.623, "b": 6.883, "c": 6.395}, "minus_measured": {"volume": -0.88, "a": -0.113, "b": -0.118, "c": -0.084}, "volume_above_measured_percent": -4.6, "vCPU_hours": 0.36, "longest_run": "Our DFT code, HSEsol relaxation (8 atoms, 32 k-points, 5 steps): 48 s on 16 vCPUs (Intel Xeon)"}, {"method": "PBE0", "program": "our DFT code", "values": {"volume": 19.01, "a": 6.718, "b": 6.981, "c": 6.486}, "minus_measured": {"volume": -0.09, "a": -0.018, "b": -0.02, "c": 0.007}, "volume_above_measured_percent": -0.4, "vCPU_hours": 0.15, "longest_run": "Our DFT code, PBE0 relaxation (8 atoms, 32 k-points, 4 steps): 13 s on 16 vCPUs (AMD EPYC)"}, {"method": "r²SCAN0", "program": "our DFT code", "values": {"volume": 18.5, "a": 6.649, "b": 6.929, "c": 6.424}, "minus_measured": {"volume": -0.6, "a": -0.087, "b": -0.072, "c": -0.055}, "volume_above_measured_percent": -3.1, "vCPU_hours": 0.16, "longest_run": "Our DFT code, r²SCAN0 relaxation (8 atoms, 32 k-points, 4 steps): 12 s on 16 vCPUs (AMD EPYC)"}, {"method": "r²SCANh", "program": "our DFT code", "values": {"volume": 18.67, "a": 6.67, "b": 6.95, "c": 6.444}, "minus_measured": {"volume": -0.43, "a": -0.066, "b": -0.051, "c": -0.035}, "volume_above_measured_percent": -2.2, "vCPU_hours": 0.19, "longest_run": "Our DFT code, r²SCANh single point with band energies (8 atoms, 64 k-points, bands at 3 k-points): 20 s on 16 vCPUs (AMD EPYC)"}]}, "without_a_value": [{"methods": ["r²SCAN-L in VASP"], "why": "Our set-up doesn't run it."}, {"methods": ["OFR2 in VASP"], "why": "Our set-up doesn't run it."}]}